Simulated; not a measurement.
{"formula": "Os", "space_group": "P6_3/mmc", "property": "stiffness", "units": {"bulk modulus": "GPa", "isotropic shear modulus": "GPa", "isotropic Young's modulus": "GPa", "elastic constant C₁₁": "GPa", "elastic constant C₁₂": "GPa", "elastic constant C₁₃": "GPa", "elastic constant C₃₃": "GPa", "elastic constant C₄₄": "GPa"}, "notes": ["Crystals usually soften as they warm, so a modulus that is measured at room temperature tends to lie below the true one at 0 K.", "The starting structure is a measured one from the Crystallography Open Database, with 2 atoms in the primitive cell.", "A method without structure_from relaxed the crystal itself. Its time sums all of its runs on this crystal, with any search of magnetic orders. A method with structure_from starts from that ground state, whose runs its time leaves out, and so does one with relaxed_again_from, which then relaxes the crystal by its own method. Runs on elements and free atoms, which many crystals share, are mostly left out too. Machines differ, so like runs' times can differ severalfold. K-points are counted before symmetry."], "notes_on_several_methods": [{"methods": ["B3LYP", "PBE0", "r²SCAN0", "r²SCANh"], "note": "With unscreened exchange a metal's shear constants may be further off."}], "caution": "Some of these results are doubtful; see the notes after them.", "measured": [{"quantity": "bulk modulus", "value": 405, "conditions": "at 300 K, by pulse-echo and resonance ultrasound", "source": "Pantea et al., Physical Review B, 2009"}, {"quantity": "isotropic shear modulus", "value": 275.2, "conditions": "at room temperature, from the elastic constants, on a single crystal", "source": "assessed by Tromans, International Journal of Research and Reviews in Applied Sciences, 2011"}, {"quantity": "isotropic Young's modulus", "value": 675.2, "conditions": "at room temperature, from the elastic constants, on a single crystal", "source": "assessed by Tromans, International Journal of Research and Reviews in Applied Sciences, 2011"}, {"quantity": "isotropic Poisson's ratio", "value": 0.227, "conditions": "at room temperature, from the elastic constants, on a single crystal", "source": "assessed by Tromans, International Journal of Research and Reviews in Applied Sciences, 2011"}, {"quantity": "elastic constant C₁₁", "value": 749.5, "conditions": "at room temperature, on a single crystal", "source": "quoted by Yousefpour and Bhattacharya, arXiv:2612.09144, 2026"}, {"quantity": "elastic constant C₁₂", "value": 229.9, "conditions": "at room temperature, on a single crystal", "source": "quoted by Yousefpour and Bhattacharya, arXiv:2612.09144, 2026"}, {"quantity": "elastic constant C₁₃", "value": 217.8, "conditions": "at room temperature, on a single crystal", "source": "quoted by Yousefpour and Bhattacharya, arXiv:2612.09144, 2026"}, {"quantity": "elastic constant C₃₃", "value": 819.9, "conditions": "at room temperature, on a single crystal", "source": "quoted by Yousefpour and Bhattacharya, arXiv:2612.09144, 2026"}, {"quantity": "elastic constant C₄₄", "value": 259.2, "conditions": "at room temperature, on a single crystal", "source": "quoted by Yousefpour and Bhattacharya, arXiv:2612.09144, 2026"}], "calculated": {"learned potentials": [{"method": "PET-MAD, Reuss's bound at 300 K, on a structure that the potential relaxed and DFT didn't", "program": "the learned potential PET-MAD", "relaxed_again_from": "r²SCAN", "calculation": "quasi-harmonic phonons in a learned potential", "values": {"bulk modulus": 341}, "details": {"bulk modulus": "and 342.6 at 0 K without vibrations"}, "minus_measured": {"bulk modulus": -64}, "vCPU_hours": 0.057, "longest_run": "The learned potential PET-MAD, relaxation, and quasi-harmonic phonons in supercells (2-atom unit cell): 39 s on 4 vCPUs (AMD EPYC)"}, {"method": "PET-OMAD, Reuss's bound at 300 K, on a structure that the potential relaxed and DFT didn't", "program": "the learned potential PET-OMAD", "relaxed_again_from": "r²SCAN", "calculation": "quasi-harmonic phonons in a learned potential", "values": {"bulk modulus": 365}, "details": {"bulk modulus": "and 366.7 at 0 K without vibrations"}, "minus_measured": {"bulk modulus": -40}, "vCPU_hours": 0.039, "longest_run": "The learned potential PET-OMAD, relaxation, and quasi-harmonic phonons in supercells (2-atom unit cell): 26 s on 4 vCPUs (AMD EPYC)"}, {"method": "PET-OMat, Reuss's bound at 300 K, on a structure that the potential relaxed and DFT didn't", "program": "the learned potential PET-OMat", "relaxed_again_from": "r²SCAN", "calculation": "quasi-harmonic phonons in a learned potential", "values": {"bulk modulus": 376}, "details": {"bulk modulus": "and 386.5 at 0 K without vibrations"}, "minus_measured": {"bulk modulus": -29}, "vCPU_hours": 0.039, "longest_run": "The learned potential PET-OMat, relaxation, and quasi-harmonic phonons in supercells (2-atom unit cell): 27 s on 4 vCPUs (AMD EPYC)"}], "the local density approximation": [{"method": "LDA", "program": "our DFT code", "structure_from": "LDA", "calculation": "small strains", "values": {"bulk modulus": 451, "isotropic shear modulus": 290, "isotropic Young's modulus": 716, "isotropic Poisson's ratio": 0.236, "elastic constant C₁₁": 821, "elastic constant C₁₂": 254, "elastic constant C₁₃": 249, "elastic constant C₃₃": 919, "elastic constant C₄₄": 282}, "minus_measured": {"bulk modulus": 46, "isotropic shear modulus": 15, "isotropic Young's modulus": 41, "isotropic Poisson's ratio": 0.009, "elastic constant C₁₁": 72, "elastic constant C₁₂": 24, "elastic constant C₁₃": 31, "elastic constant C₃₃": 99, "elastic constant C₄₄": 23}, "vCPU_hours": 0.36, "longest_run": "Our DFT code, LDA relaxation in a fixed cell for the elastic constants (2 atoms, 17,100 k-points, 3 steps): 60 s on 16 vCPUs (Intel Xeon)"}], "GGAs": [{"method": "AM05", "program": "VASP 6.6.1", "structure_from": "AM05", "calculation": "small strains", "values": {"bulk modulus": 444, "isotropic shear modulus": 289, "isotropic Young's modulus": 713, "isotropic Poisson's ratio": 0.232, "elastic constant C₁₁": 813, "elastic constant C₁₂": 248, "elastic constant C₁₃": 241, "elastic constant C₃₃": 913, "elastic constant C₄₄": 282}, "minus_measured": {"bulk modulus": 39, "isotropic shear modulus": 14, "isotropic Young's modulus": 38, "isotropic Poisson's ratio": 0.005, "elastic constant C₁₁": 64, "elastic constant C₁₂": 18, "elastic constant C₁₃": 23, "elastic constant C₃₃": 93, "elastic constant C₄₄": 23}}, {"method": "BLYP", "program": "our DFT code", "structure_from": "BLYP", "calculation": "small strains", "values": {"bulk modulus": 347, "isotropic shear modulus": 220, "isotropic Young's modulus": 544, "isotropic Poisson's ratio": 0.239, "elastic constant C₁₁": 624, "elastic constant C₁₂": 194, "elastic constant C₁₃": 198, "elastic constant C₃₃": 703, "elastic constant C₄₄": 215}, "minus_measured": {"bulk modulus": -58, "isotropic shear modulus": -55, "isotropic Young's modulus": -131, "isotropic Poisson's ratio": 0.012, "elastic constant C₁₁": -126, "elastic constant C₁₂": -36, "elastic constant C₁₃": -20, "elastic constant C₃₃": -117, "elastic constant C₄₄": -44}, "vCPU_hours": 0.25, "longest_run": "Our DFT code, BLYP relaxation in a fixed cell for the elastic constants (2 atoms, 15,979 k-points, 3 steps): 37 s on 16 vCPUs (Intel Xeon)"}, {"method": "PBE", "program": "our DFT code", "structure_from": "PBE", "calculation": "small strains", "values": {"bulk modulus": 400, "isotropic shear modulus": 262, "isotropic Young's modulus": 645, "isotropic Poisson's ratio": 0.231, "elastic constant C₁₁": 733, "elastic constant C₁₂": 222, "elastic constant C₁₃": 218, "elastic constant C₃₃": 823, "elastic constant C₄₄": 256}, "minus_measured": {"bulk modulus": -5, "isotropic shear modulus": -13, "isotropic Young's modulus": -30, "isotropic Poisson's ratio": 0.004, "elastic constant C₁₁": -16, "elastic constant C₁₂": -8, "elastic constant C₁₃": 0, "elastic constant C₃₃": 3, "elastic constant C₄₄": -3}, "vCPU_hours": 0.27, "longest_run": "Our DFT code, PBE relaxation in a fixed cell for the elastic constants (2 atoms, 17,100 k-points, 3 steps): 41 s on 16 vCPUs (Intel Xeon)"}, {"method": "PBEsol", "program": "our DFT code", "structure_from": "PBEsol", "calculation": "small strains", "values": {"bulk modulus": 435, "isotropic shear modulus": 283, "isotropic Young's modulus": 697, "isotropic Poisson's ratio": 0.233, "elastic constant C₁₁": 796, "elastic constant C₁₂": 244, "elastic constant C₁₃": 237, "elastic constant C₃₃": 891, "elastic constant C₄₄": 276}, "minus_measured": {"bulk modulus": 30, "isotropic shear modulus": 8, "isotropic Young's modulus": 22, "isotropic Poisson's ratio": 0.006, "elastic constant C₁₁": 46, "elastic constant C₁₂": 14, "elastic constant C₁₃": 19, "elastic constant C₃₃": 71, "elastic constant C₄₄": 17}, "vCPU_hours": 0.33, "longest_run": "Our DFT code, PBEsol relaxation in a fixed cell for the elastic constants (2 atoms, 17,100 k-points, 3 steps): 44 s on 16 vCPUs (Intel Xeon)"}, {"method": "PBEsol, Reuss's bound at 300 K, on the crystal relaxed again in that", "program": "Our DFT code; the learned potential PET-OMAD; the learned potential PET-MAD; the learned potential PET-OMat", "relaxed_again_from": "r²SCAN", "calculation": "quasi-harmonic phonons", "notes": ["Learned potentials only chose its wavevectors and screened its stability."], "values": {"bulk modulus": 423}, "details": {"bulk modulus": "and 431.4 at 0 K without vibrations"}, "minus_measured": {"bulk modulus": 18}, "vCPU_hours": 0.55, "longest_run": "Our DFT code, PBEsol single point (8 atoms, 252 k-points): 39 s on 4 vCPUs (Intel Xeon)"}, {"method": "revPBE", "program": "our DFT code", "structure_from": "revPBE", "calculation": "small strains", "values": {"bulk modulus": 390, "isotropic shear modulus": 257, "isotropic Young's modulus": 632, "isotropic Poisson's ratio": 0.23, "elastic constant C₁₁": 717, "elastic constant C₁₂": 215, "elastic constant C₁₃": 211, "elastic constant C₃₃": 805, "elastic constant C₄₄": 251}, "minus_measured": {"bulk modulus": -15, "isotropic shear modulus": -18, "isotropic Young's modulus": -43, "isotropic Poisson's ratio": 0.003, "elastic constant C₁₁": -32, "elastic constant C₁₂": -15, "elastic constant C₁₃": -7, "elastic constant C₃₃": -15, "elastic constant C₄₄": -8}, "vCPU_hours": 0.14, "longest_run": "Our DFT code, revPBE relaxation in a fixed cell for the elastic constants (2 atoms, 15,979 k-points, 3 steps): 14 s on 16 vCPUs (AMD EPYC)"}, {"method": "RPBE", "program": "our DFT code", "structure_from": "RPBE", "calculation": "small strains", "values": {"bulk modulus": 386, "isotropic shear modulus": 255, "isotropic Young's modulus": 626, "isotropic Poisson's ratio": 0.229, "elastic constant C₁₁": 710, "elastic constant C₁₂": 213, "elastic constant C₁₃": 208, "elastic constant C₃₃": 798, "elastic constant C₄₄": 249}, "minus_measured": {"bulk modulus": -19, "isotropic shear modulus": -20, "isotropic Young's modulus": -49, "isotropic Poisson's ratio": 0.002, "elastic constant C₁₁": -40, "elastic constant C₁₂": -17, "elastic constant C₁₃": -10, "elastic constant C₃₃": -22, "elastic constant C₄₄": -10}, "vCPU_hours": 0.2, "longest_run": "Our DFT code, RPBE relaxation in a fixed cell for the elastic constants (2 atoms, 15,979 k-points, 3 steps): 27 s on 16 vCPUs (Intel Xeon)"}], "GGAs with dispersion forces": [{"method": "BEEF-vdW", "program": "VASP 6.6.1", "structure_from": "BEEF-vdW", "calculation": "small strains", "values": {"bulk modulus": 386, "isotropic shear modulus": 257, "isotropic Young's modulus": 631, "isotropic Poisson's ratio": 0.227, "elastic constant C₁₁": 716, "elastic constant C₁₂": 212, "elastic constant C₁₃": 204, "elastic constant C₃₃": 803, "elastic constant C₄₄": 250}, "minus_measured": {"bulk modulus": -19, "isotropic shear modulus": -18, "isotropic Young's modulus": -44, "isotropic Poisson's ratio": 0.0, "elastic constant C₁₁": -34, "elastic constant C₁₂": -18, "elastic constant C₁₃": -14, "elastic constant C₃₃": -17, "elastic constant C₄₄": -9}}, {"method": "optB86b-vdW", "program": "VASP 6.6.1", "structure_from": "optB86b-vdW", "calculation": "small strains", "values": {"bulk modulus": 416, "isotropic shear modulus": 269, "isotropic Young's modulus": 664, "isotropic Poisson's ratio": 0.234, "elastic constant C₁₁": 758, "elastic constant C₁₂": 232, "elastic constant C₁₃": 228, "elastic constant C₃₃": 851, "elastic constant C₄₄": 262}, "minus_measured": {"bulk modulus": 11, "isotropic shear modulus": -6, "isotropic Young's modulus": -11, "isotropic Poisson's ratio": 0.007, "elastic constant C₁₁": 8, "elastic constant C₁₂": 2, "elastic constant C₁₃": 10, "elastic constant C₃₃": 31, "elastic constant C₄₄": 3}}, {"method": "optB88-vdW", "program": "VASP 6.6.1", "structure_from": "optB88-vdW", "calculation": "small strains", "values": {"bulk modulus": 394, "isotropic shear modulus": 252, "isotropic Young's modulus": 623, "isotropic Poisson's ratio": 0.237, "elastic constant C₁₁": 714, "elastic constant C₁₂": 221, "elastic constant C₁₃": 220, "elastic constant C₃₃": 803, "elastic constant C₄₄": 245}, "minus_measured": {"bulk modulus": -11, "isotropic shear modulus": -23, "isotropic Young's modulus": -52, "isotropic Poisson's ratio": 0.01, "elastic constant C₁₁": -36, "elastic constant C₁₂": -9, "elastic constant C₁₃": 2, "elastic constant C₃₃": -17, "elastic constant C₄₄": -14}}, {"method": "PBE+D3", "program": "our DFT code", "structure_from": "PBE+D3", "calculation": "small strains", "values": {"bulk modulus": 422, "isotropic shear modulus": 278, "isotropic Young's modulus": 685, "isotropic Poisson's ratio": 0.229, "elastic constant C₁₁": 778, "elastic constant C₁₂": 233, "elastic constant C₁₃": 226, "elastic constant C₃₃": 872, "elastic constant C₄₄": 271}, "minus_measured": {"bulk modulus": 17, "isotropic shear modulus": 3, "isotropic Young's modulus": 10, "isotropic Poisson's ratio": 0.002, "elastic constant C₁₁": 28, "elastic constant C₁₂": 3, "elastic constant C₁₃": 8, "elastic constant C₃₃": 52, "elastic constant C₄₄": 12}, "vCPU_hours": 0.26, "longest_run": "Our DFT code, PBE+D3 relaxation in a fixed cell for the elastic constants (2 atoms, 17,100 k-points, 3 steps): 40 s on 16 vCPUs (Intel Xeon)"}, {"method": "rev-vdW-DF2", "program": "VASP 6.6.1", "structure_from": "rev-vdW-DF2", "calculation": "small strains", "values": {"bulk modulus": 413, "isotropic shear modulus": 268, "isotropic Young's modulus": 660, "isotropic Poisson's ratio": 0.233, "elastic constant C₁₁": 754, "elastic constant C₁₂": 230, "elastic constant C₁₃": 226, "elastic constant C₃₃": 846, "elastic constant C₄₄": 260}, "minus_measured": {"bulk modulus": 8, "isotropic shear modulus": -7, "isotropic Young's modulus": -15, "isotropic Poisson's ratio": 0.006, "elastic constant C₁₁": 4, "elastic constant C₁₂": 0, "elastic constant C₁₃": 8, "elastic constant C₃₃": 26, "elastic constant C₄₄": 1}}, {"method": "revPBE+D3", "program": "our DFT code", "structure_from": "revPBE+D3", "calculation": "small strains", "values": {"bulk modulus": 430, "isotropic shear modulus": 288, "isotropic Young's modulus": 706, "isotropic Poisson's ratio": 0.226, "elastic constant C₁₁": 800, "elastic constant C₁₂": 237, "elastic constant C₁₃": 226, "elastic constant C₃₃": 896, "elastic constant C₄₄": 279}, "minus_measured": {"bulk modulus": 25, "isotropic shear modulus": 13, "isotropic Young's modulus": 31, "isotropic Poisson's ratio": -0.001, "elastic constant C₁₁": 50, "elastic constant C₁₂": 7, "elastic constant C₁₃": 8, "elastic constant C₃₃": 76, "elastic constant C₄₄": 20}, "vCPU_hours": 0.36, "longest_run": "Our DFT code, revPBE+D3 relaxation in a fixed cell for the elastic constants (2 atoms, 17,100 k-points, 3 steps): 39 s on 16 vCPUs (Intel Xeon)"}, {"method": "rVV10", "program": "VASP 6.6.1", "structure_from": "rVV10", "calculation": "small strains", "values": {"bulk modulus": 376, "isotropic shear modulus": 248, "isotropic Young's modulus": 611, "isotropic Poisson's ratio": 0.229, "elastic constant C₁₁": 695, "elastic constant C₁₂": 208, "elastic constant C₁₃": 202, "elastic constant C₃₃": 777, "elastic constant C₄₄": 241}, "minus_measured": {"bulk modulus": -29, "isotropic shear modulus": -27, "isotropic Young's modulus": -64, "isotropic Poisson's ratio": 0.002, "elastic constant C₁₁": -54, "elastic constant C₁₂": -22, "elastic constant C₁₃": -16, "elastic constant C₃₃": -43, "elastic constant C₄₄": -18}}, {"method": "vdW-DF-cx", "program": "VASP 6.6.1", "structure_from": "vdW-DF-cx", "calculation": "small strains", "values": {"bulk modulus": 430, "isotropic shear modulus": 278, "isotropic Young's modulus": 686, "isotropic Poisson's ratio": 0.234, "elastic constant C₁₁": 784, "elastic constant C₁₂": 240, "elastic constant C₁₃": 235, "elastic constant C₃₃": 880, "elastic constant C₄₄": 270}, "minus_measured": {"bulk modulus": 25, "isotropic shear modulus": 3, "isotropic Young's modulus": 11, "isotropic Poisson's ratio": 0.007, "elastic constant C₁₁": 34, "elastic constant C₁₂": 10, "elastic constant C₁₃": 17, "elastic constant C₃₃": 60, "elastic constant C₄₄": 11}}, {"method": "vdW-DF2", "program": "VASP 6.6.1", "structure_from": "vdW-DF2", "calculation": "small strains", "values": {"bulk modulus": 322, "isotropic shear modulus": 210, "isotropic Young's modulus": 517, "isotropic Poisson's ratio": 0.232, "elastic constant C₁₁": 590, "elastic constant C₁₂": 176, "elastic constant C₁₃": 177, "elastic constant C₃₃": 662, "elastic constant C₄₄": 203}, "minus_measured": {"bulk modulus": -83, "isotropic shear modulus": -65, "isotropic Young's modulus": -158, "isotropic Poisson's ratio": 0.005, "elastic constant C₁₁": -160, "elastic constant C₁₂": -54, "elastic constant C₁₃": -41, "elastic constant C₃₃": -158, "elastic constant C₄₄": -56}}, {"method": "vdW-DF3-opt2", "program": "VASP 6.6.1", "structure_from": "vdW-DF3-opt2", "calculation": "small strains", "values": {"bulk modulus": 416, "isotropic shear modulus": 269, "isotropic Young's modulus": 664, "isotropic Poisson's ratio": 0.234, "elastic constant C₁₁": 759, "elastic constant C₁₂": 232, "elastic constant C₁₃": 228, "elastic constant C₃₃": 851, "elastic constant C₄₄": 262}, "minus_measured": {"bulk modulus": 11, "isotropic shear modulus": -6, "isotropic Young's modulus": -11, "isotropic Poisson's ratio": 0.007, "elastic constant C₁₁": 10, "elastic constant C₁₂": 2, "elastic constant C₁₃": 10, "elastic constant C₃₃": 31, "elastic constant C₄₄": 3}}], "meta-GGAs": [{"method": "LAK", "program": "VASP 6.6.1", "structure_from": "LAK", "calculation": "small strains", "values": {"bulk modulus": 403, "isotropic shear modulus": 269, "isotropic Young's modulus": 661, "isotropic Poisson's ratio": 0.226, "elastic constant C₁₁": 743, "elastic constant C₁₂": 218, "elastic constant C₁₃": 216, "elastic constant C₃₃": 841, "elastic constant C₄₄": 264}, "minus_measured": {"bulk modulus": -2, "isotropic shear modulus": -6, "isotropic Young's modulus": -14, "isotropic Poisson's ratio": -0.001, "elastic constant C₁₁": -6, "elastic constant C₁₂": -12, "elastic constant C₁₃": -2, "elastic constant C₃₃": 21, "elastic constant C₄₄": 5}}, {"method": "MS2", "program": "VASP 6.6.1", "structure_from": "MS2", "calculation": "small strains", "values": {"bulk modulus": 448, "isotropic shear modulus": 292, "isotropic Young's modulus": 719, "isotropic Poisson's ratio": 0.233, "elastic constant C₁₁": 820, "elastic constant C₁₂": 251, "elastic constant C₁₃": 244, "elastic constant C₃₃": 920, "elastic constant C₄₄": 285}, "minus_measured": {"bulk modulus": 43, "isotropic shear modulus": 17, "isotropic Young's modulus": 44, "isotropic Poisson's ratio": 0.006, "elastic constant C₁₁": 70, "elastic constant C₁₂": 21, "elastic constant C₁₃": 26, "elastic constant C₃₃": 100, "elastic constant C₄₄": 26}}, {"method": "OFR2", "program": "VASP 6.6.1", "structure_from": "OFR2", "calculation": "small strains", "values": {"bulk modulus": 433, "isotropic shear modulus": 275, "isotropic Young's modulus": 682, "isotropic Poisson's ratio": 0.237, "elastic constant C₁₁": 784, "elastic constant C₁₂": 244, "elastic constant C₁₃": 241, "elastic constant C₃₃": 880, "elastic constant C₄₄": 267}, "minus_measured": {"bulk modulus": 28, "isotropic shear modulus": 0, "isotropic Young's modulus": 7, "isotropic Poisson's ratio": 0.01, "elastic constant C₁₁": 34, "elastic constant C₁₂": 14, "elastic constant C₁₃": 23, "elastic constant C₃₃": 60, "elastic constant C₄₄": 8}}, {"method": "revTPSS", "program": "VASP 6.6.1", "structure_from": "revTPSS", "calculation": "small strains", "values": {"bulk modulus": 442, "isotropic shear modulus": 290, "isotropic Young's modulus": 714, "isotropic Poisson's ratio": 0.231, "elastic constant C₁₁": 813, "elastic constant C₁₂": 248, "elastic constant C₁₃": 237, "elastic constant C₃₃": 912, "elastic constant C₄₄": 282}, "minus_measured": {"bulk modulus": 37, "isotropic shear modulus": 15, "isotropic Young's modulus": 39, "isotropic Poisson's ratio": 0.004, "elastic constant C₁₁": 64, "elastic constant C₁₂": 18, "elastic constant C₁₃": 19, "elastic constant C₃₃": 92, "elastic constant C₄₄": 23}}, {"method": "r²SCAN", "program": "our DFT code", "structure_from": "r²SCAN", "calculation": "small strains", "values": {"bulk modulus": 431, "isotropic shear modulus": 280, "isotropic Young's modulus": 691, "isotropic Poisson's ratio": 0.232, "elastic constant C₁₁": 786, "elastic constant C₁₂": 240, "elastic constant C₁₃": 235, "elastic constant C₃₃": 889, "elastic constant C₄₄": 274}, "minus_measured": {"bulk modulus": 26, "isotropic shear modulus": 5, "isotropic Young's modulus": 16, "isotropic Poisson's ratio": 0.005, "elastic constant C₁₁": 36, "elastic constant C₁₂": 10, "elastic constant C₁₃": 17, "elastic constant C₃₃": 69, "elastic constant C₄₄": 15}, "vCPU_hours": 0.4, "longest_run": "Our DFT code, r²SCAN relaxation in a fixed cell for the elastic constants (2 atoms, 17,100 k-points, 4 steps): 42 s on 16 vCPUs (AMD EPYC)"}, {"method": "r²SCAN", "program": "VASP 6.6.1", "structure_from": "r²SCAN", "calculation": "small strains", "values": {"bulk modulus": 433, "isotropic shear modulus": 281, "isotropic Young's modulus": 693, "isotropic Poisson's ratio": 0.233, "elastic constant C₁₁": 789, "elastic constant C₁₂": 242, "elastic constant C₁₃": 236, "elastic constant C₃₃": 891, "elastic constant C₄₄": 274}, "minus_measured": {"bulk modulus": 28, "isotropic shear modulus": 6, "isotropic Young's modulus": 18, "isotropic Poisson's ratio": 0.006, "elastic constant C₁₁": 40, "elastic constant C₁₂": 12, "elastic constant C₁₃": 18, "elastic constant C₃₃": 71, "elastic constant C₄₄": 15}}, {"method": "r²SCAN+D3", "program": "our DFT code", "structure_from": "r²SCAN+D3", "calculation": "small strains", "values": {"bulk modulus": 441, "isotropic shear modulus": 288, "isotropic Young's modulus": 710, "isotropic Poisson's ratio": 0.231, "elastic constant C₁₁": 808, "elastic constant C₁₂": 245, "elastic constant C₁₃": 238, "elastic constant C₃₃": 911, "elastic constant C₄₄": 280}, "minus_measured": {"bulk modulus": 36, "isotropic shear modulus": 13, "isotropic Young's modulus": 35, "isotropic Poisson's ratio": 0.004, "elastic constant C₁₁": 58, "elastic constant C₁₂": 15, "elastic constant C₁₃": 20, "elastic constant C₃₃": 91, "elastic constant C₄₄": 21}, "vCPU_hours": 0.65, "longest_run": "Our DFT code, r²SCAN+D3 relaxation in a fixed cell for the elastic constants (2 atoms, 17,100 k-points, 3 steps): 97 s on 16 vCPUs (Intel Xeon)"}, {"method": "r²SCAN+D4", "program": "our DFT code", "structure_from": "r²SCAN+D4", "calculation": "small strains", "values": {"bulk modulus": 437, "isotropic shear modulus": 285, "isotropic Young's modulus": 703, "isotropic Poisson's ratio": 0.232, "elastic constant C₁₁": 800, "elastic constant C₁₂": 244, "elastic constant C₁₃": 238, "elastic constant C₃₃": 902, "elastic constant C₄₄": 278}, "minus_measured": {"bulk modulus": 32, "isotropic shear modulus": 10, "isotropic Young's modulus": 28, "isotropic Poisson's ratio": 0.005, "elastic constant C₁₁": 50, "elastic constant C₁₂": 14, "elastic constant C₁₃": 20, "elastic constant C₃₃": 82, "elastic constant C₄₄": 19}, "vCPU_hours": 0.4, "longest_run": "Our DFT code, r²SCAN+D4 relaxation in a fixed cell for the elastic constants (2 atoms, 17,100 k-points, 3 steps): 38 s on 16 vCPUs (AMD EPYC)"}, {"method": "r²SCAN+rVV10", "program": "our DFT code", "structure_from": "r²SCAN+rVV10", "calculation": "small strains", "values": {"bulk modulus": 442, "isotropic shear modulus": 288, "isotropic Young's modulus": 710, "isotropic Poisson's ratio": 0.232, "elastic constant C₁₁": 809, "elastic constant C₁₂": 247, "elastic constant C₁₃": 240, "elastic constant C₃₃": 912, "elastic constant C₄₄": 281}, "minus_measured": {"bulk modulus": 37, "isotropic shear modulus": 13, "isotropic Young's modulus": 35, "isotropic Poisson's ratio": 0.005, "elastic constant C₁₁": 60, "elastic constant C₁₂": 17, "elastic constant C₁₃": 22, "elastic constant C₃₃": 92, "elastic constant C₄₄": 22}, "vCPU_hours": 0.45, "longest_run": "Our DFT code, r²SCAN+rVV10 relaxation in a fixed cell for the elastic constants (2 atoms, 17,100 k-points, 3 steps): 59 s on 16 vCPUs (Intel Xeon)"}, {"method": "r²SCAN, Reuss's bound at 300 K", "program": "Our DFT code; the learned potential PET-OMAD; the learned potential PET-MAD; the learned potential PET-OMat", "structure_from": "r²SCAN", "calculation": "quasi-harmonic phonons", "notes": ["Learned potentials only chose its wavevectors and screened its stability."], "values": {"bulk modulus": 419}, "details": {"bulk modulus": "and 427.3 at 0 K without vibrations"}, "minus_measured": {"bulk modulus": 14}, "vCPU_hours": 1.1, "H100_GPU_hours": 0.0008, "longest_run": "Our DFT code, r²SCAN single point (8 atoms, 288 k-points): 97 s on 4 vCPUs (Intel Xeon)"}, {"method": "SCAN", "program": "VASP 6.6.1", "structure_from": "SCAN", "calculation": "small strains", "values": {"bulk modulus": 465, "isotropic shear modulus": 301, "isotropic Young's modulus": 742, "isotropic Poisson's ratio": 0.234, "elastic constant C₁₁": 843, "elastic constant C₁₂": 259, "elastic constant C₁₃": 261, "elastic constant C₃₃": 949, "elastic constant C₄₄": 298}, "minus_measured": {"bulk modulus": 60, "isotropic shear modulus": 26, "isotropic Young's modulus": 67, "isotropic Poisson's ratio": 0.007, "elastic constant C₁₁": 94, "elastic constant C₁₂": 29, "elastic constant C₁₃": 43, "elastic constant C₃₃": 129, "elastic constant C₄₄": 39}}], "hybrid functionals": [{"method": "B3LYP", "program": "our DFT code", "structure_from": "B3LYP", "calculation": "small strains in a hybrid", "notes": ["Our DFT code strained the relaxed crystal in B3LYP. Its stresses are corrected for a coarse k-mesh by runs of r²SCAN."], "caution": "Some of these results are doubtful; see the notes after them.", "values": {"bulk modulus": 401, "isotropic shear modulus": 260, "isotropic Young's modulus": 642, "isotropic Poisson's ratio": 0.233, "elastic constant C₁₁": 722, "elastic constant C₁₂": 219, "elastic constant C₁₃": 228, "elastic constant C₃₃": 823, "elastic constant C₄₄": 260}, "minus_measured": {"bulk modulus": -4, "isotropic shear modulus": -15, "isotropic Young's modulus": -33, "isotropic Poisson's ratio": 0.006, "elastic constant C₁₁": -28, "elastic constant C₁₂": -11, "elastic constant C₁₃": 10, "elastic constant C₃₃": 3, "elastic constant C₄₄": 1}, "vCPU_hours": 6.6, "longest_run": "Our DFT code, B3LYP relaxation in a fixed cell for the elastic constants (2 atoms, 1,764 k-points, 3 steps): 9.2 min on 16 vCPUs (Intel Xeon)", "notes_on_the_results": {"notes": ["With 2,560 k-points on the coarse mesh in place of 1,764, the bulk and shear moduli are 401 and 267 GPa, and single strains' stiffnesses move by up to 3%."]}}, {"method": "HSE06", "program": "our DFT code", "structure_from": "HSE06", "calculation": "small strains in HSE06", "notes": ["Our DFT code strained the relaxed crystal in HSE06. Its stresses are corrected for a coarse k-mesh by runs of r²SCAN."], "caution": "Some of these results are doubtful; see the notes after them.", "values": {"bulk modulus": 457, "isotropic shear modulus": 305, "isotropic Young's modulus": 749, "isotropic Poisson's ratio": 0.227, "elastic constant C₁₁": 838, "elastic constant C₁₂": 248, "elastic constant C₁₃": 249, "elastic constant C₃₃": 954, "elastic constant C₄₄": 302}, "minus_measured": {"bulk modulus": 52, "isotropic shear modulus": 30, "isotropic Young's modulus": 74, "isotropic Poisson's ratio": 0.0, "elastic constant C₁₁": 88, "elastic constant C₁₂": 18, "elastic constant C₁₃": 31, "elastic constant C₃₃": 134, "elastic constant C₄₄": 43}, "vCPU_hours": 4.2, "longest_run": "Our DFT code, HSE06 relaxation in a fixed cell for the elastic constants (2 atoms, 1,764 k-points, 2 steps): 4.0 min on 16 vCPUs (Intel Xeon)", "notes_on_the_results": {"notes": ["With 2,560 k-points on the coarse mesh in place of 1,764, the bulk and shear moduli are 457 and 307 GPa, and single strains' stiffnesses move by up to 1%."]}}, {"method": "HSE06+D3", "program": "our DFT code", "structure_from": "HSE06+D3", "calculation": "small strains in HSE06", "notes": ["Our DFT code strained the relaxed crystal in HSE06+D3. Its stresses are corrected for a coarse k-mesh by runs of r²SCAN+rVV10."], "caution": "Some of these results are doubtful; see the notes after them.", "values": {"bulk modulus": 488, "isotropic shear modulus": 329, "isotropic Young's modulus": 807, "isotropic Poisson's ratio": 0.224, "elastic constant C₁₁": 900, "elastic constant C₁₂": 264, "elastic constant C₁₃": 260, "elastic constant C₃₃": 1030, "elastic constant C₄₄": 325}, "minus_measured": {"bulk modulus": 83, "isotropic shear modulus": 54, "isotropic Young's modulus": 132, "isotropic Poisson's ratio": -0.003, "elastic constant C₁₁": 150, "elastic constant C₁₂": 34, "elastic constant C₁₃": 42, "elastic constant C₃₃": 210, "elastic constant C₄₄": 66}, "vCPU_hours": 5.6, "longest_run": "Our DFT code, HSE06+D3 relaxation in a fixed cell for the elastic constants (2 atoms, 2,025 k-points, 3 steps): 7.8 min on 16 vCPUs (Intel Xeon)", "notes_on_the_results": {"notes": ["With 2,560 k-points on the coarse mesh in place of 2,025, the bulk and shear moduli are 488 and 332 GPa, and single strains' stiffnesses move by up to 2%."]}}, {"method": "HSEsol", "program": "our DFT code", "structure_from": "HSEsol", "calculation": "small strains in a hybrid", "notes": ["Our DFT code strained the relaxed crystal in HSEsol. Its stresses are corrected for a coarse k-mesh by runs of r²SCAN."], "caution": "Some of these results are doubtful; see the notes after them.", "values": {"bulk modulus": 478, "isotropic shear modulus": 317, "isotropic Young's modulus": 780, "isotropic Poisson's ratio": 0.228, "elastic constant C₁₁": 873, "elastic constant C₁₂": 261, "elastic constant C₁₃": 261, "elastic constant C₃₃": 999, "elastic constant C₄₄": 314}, "minus_measured": {"bulk modulus": 73, "isotropic shear modulus": 42, "isotropic Young's modulus": 105, "isotropic Poisson's ratio": 0.001, "elastic constant C₁₁": 124, "elastic constant C₁₂": 31, "elastic constant C₁₃": 43, "elastic constant C₃₃": 179, "elastic constant C₄₄": 55}, "vCPU_hours": 4.6, "longest_run": "Our DFT code, HSEsol single point for the elastic constants (2 atoms, 2,560 k-points): 3.7 min on 16 vCPUs (Intel Xeon)", "notes_on_the_results": {"notes": ["With 2,560 k-points on the coarse mesh in place of 2,025, the bulk and shear moduli are 478 and 320 GPa, and single strains' stiffnesses move by up to 2%."]}}, {"method": "PBE0", "program": "our DFT code", "structure_from": "PBE0", "calculation": "small strains in a hybrid", "notes": ["Our DFT code strained the relaxed crystal in PBE0. Its stresses are corrected for a coarse k-mesh by runs of r²SCAN."], "caution": "Some of these results are doubtful; see the notes after them.", "values": {"bulk modulus": 460, "isotropic shear modulus": 311, "isotropic Young's modulus": 762, "isotropic Poisson's ratio": 0.224, "elastic constant C₁₁": 854, "elastic constant C₁₂": 243, "elastic constant C₁₃": 250, "elastic constant C₃₃": 954, "elastic constant C₄₄": 306}, "minus_measured": {"bulk modulus": 55, "isotropic shear modulus": 36, "isotropic Young's modulus": 87, "isotropic Poisson's ratio": -0.003, "elastic constant C₁₁": 104, "elastic constant C₁₂": 13, "elastic constant C₁₃": 32, "elastic constant C₃₃": 134, "elastic constant C₄₄": 47}, "vCPU_hours": 5.6, "longest_run": "Our DFT code, PBE0 relaxation in a fixed cell for the elastic constants (2 atoms, 1,764 k-points, 3 steps): 8.7 min on 16 vCPUs (Intel Xeon)", "notes_on_the_results": {"notes": ["With 2,560 k-points on the coarse mesh in place of 1,764, the bulk and shear moduli are 460 and 319 GPa, and single strains' stiffnesses move by up to 3%."]}}, {"method": "r²SCAN0", "program": "our DFT code", "structure_from": "r²SCAN0", "calculation": "small strains in a hybrid", "notes": ["Our DFT code strained the relaxed crystal in r²SCAN0. Its stresses are corrected for a coarse k-mesh by runs of r²SCAN."], "caution": "Some of these results are doubtful; see the notes after them.", "values": {"bulk modulus": 480, "isotropic shear modulus": 324, "isotropic Young's modulus": 794, "isotropic Poisson's ratio": 0.224, "elastic constant C₁₁": 891, "elastic constant C₁₂": 252, "elastic constant C₁₃": 261, "elastic constant C₃₃": 996, "elastic constant C₄₄": 318}, "minus_measured": {"bulk modulus": 75, "isotropic shear modulus": 49, "isotropic Young's modulus": 119, "isotropic Poisson's ratio": -0.003, "elastic constant C₁₁": 142, "elastic constant C₁₂": 22, "elastic constant C₁₃": 43, "elastic constant C₃₃": 176, "elastic constant C₄₄": 59}, "vCPU_hours": 6.4, "longest_run": "Our DFT code, r²SCAN0 relaxation in a fixed cell for the elastic constants (2 atoms, 1,764 k-points, 3 steps): 5.3 min on 16 vCPUs (Intel Xeon)", "notes_on_the_results": {"notes": ["With 2,560 k-points on the coarse mesh in place of 1,764, the bulk and shear moduli are 480 and 332 GPa, and single strains' stiffnesses move by up to 3%."]}}, {"method": "r²SCANh", "program": "our DFT code", "structure_from": "r²SCANh", "calculation": "small strains in a hybrid", "notes": ["Our DFT code strained the relaxed crystal in r²SCANh. Its stresses are corrected for a coarse k-mesh by runs of r²SCAN."], "caution": "Some of these results are doubtful; see the notes after them.", "values": {"bulk modulus": 450, "isotropic shear modulus": 297, "isotropic Young's modulus": 731, "isotropic Poisson's ratio": 0.23, "elastic constant C₁₁": 822, "elastic constant C₁₂": 246, "elastic constant C₁₃": 247, "elastic constant C₃₃": 934, "elastic constant C₄₄": 293}, "minus_measured": {"bulk modulus": 45, "isotropic shear modulus": 22, "isotropic Young's modulus": 56, "isotropic Poisson's ratio": 0.003, "elastic constant C₁₁": 72, "elastic constant C₁₂": 16, "elastic constant C₁₃": 29, "elastic constant C₃₃": 114, "elastic constant C₄₄": 34}, "vCPU_hours": 5.5, "longest_run": "Our DFT code, r²SCANh relaxation in a fixed cell for the elastic constants (2 atoms, 1,764 k-points, 1 step): 5.2 min on 16 vCPUs (Intel Xeon)", "notes_on_the_results": {"notes": ["With 2,560 k-points on the coarse mesh in place of 1,764, the bulk and shear moduli are 450 and 301 GPa, and single strains' stiffnesses move by up to 2%."]}}], "the RPA": [{"method": "RPA", "program": "VASP 6.6.1; our DFT code", "structure_from": "r²SCAN", "calculation": "the RPA on the bulk modulus", "uncertainty_of_the_calculation": {"bulk modulus": 19}, "values": {"bulk modulus": 416}, "minus_measured": {"bulk modulus": 11}}]}, "without_a_value": [{"methods": ["AFQMC on the volume, on r²SCAN in our DFT code"], "why": "Our set-up doesn't run it: As it's set up here, AFQMC walks closed shells at one k-point, so it takes only an insulator without moments, and this crystal isn't one."}], "notes_on_the_results": {"notes_on_several_methods": [{"methods": ["B3LYP", "HSE06", "HSE06+D3", "HSEsol", "PBE0", "r²SCAN0", "r²SCANh"], "note": "r²SCAN has next to no gap there, so that correction is rough."}]}}